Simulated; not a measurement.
{"formula": "K2S", "space_group": "Fm-3m", "property": "cell", "units": {"volume": "Å³ per atom", "a": "Å"}, "notes": ["The measured volume is a single paper's, mostly at room temperature, and other papers' can differ from it by 1 or 2%.", "A calculated cell leaves out zero-point and thermal expansion, unless its method names them.", "The starting structure is a measured one from the Crystallography Open Database, with 3 atoms in the primitive cell.", "A method without structure_from relaxed the crystal itself. Its time sums all of its runs on this crystal, with any search of magnetic orders. A method with structure_from starts from that ground state, whose runs its time leaves out, and so does one with relaxed_again_from, which then relaxes the crystal by its own method. Runs on elements and free atoms, which many crystals share, are mostly left out too. Machines differ, so like runs' times can differ severalfold. K-points are counted before symmetry."], "measured": [{"quantity": "volume", "value": 33.65, "conditions": "at an unlisted temperature", "source": "Zintl et al., Zeitschrift für Elektrochemie und angewandte physikalische Chemie 40, 588, 1934; COD 1011375", "remark": "Cells that old were often given in kX units, and so may be 0.2% too short."}, {"quantity": "a", "value": 7.391, "conditions": "at an unlisted temperature", "source": "Zintl et al., Zeitschrift für Elektrochemie und angewandte physikalische Chemie 40, 588, 1934; COD 1011375"}], "calculated": {"learned potentials": [{"method": "MACE-MPA-0 (a learned potential that was trained on PBE), at its own relaxed structure and not DFT's", "program": "UPET 0.3.1; MACE 0.3.16; ASE 3.30", "calculation": "a look by learned potentials", "values": {"volume": 34.91}, "minus_measured": {"volume": 1.26}, "vCPU_hours": 0.31, "longest_run": "The learned potentials MACE-MPA-0, PET-MAD, PET-OMat and PET-OMATPES, relaxation in each (32 atoms): 1.9 min on 4 vCPUs (AMD EPYC)", "time_is_shared_with": ["PET-MAD", "PET-OMATPES", "PET-OMat"]}, {"method": "PET-MAD (a learned potential that was trained on r²SCAN), at its own relaxed structure and not DFT's", "program": "UPET 0.3.1; MACE 0.3.16; ASE 3.30", "calculation": "a look by learned potentials", "values": {"volume": 33.58}, "minus_measured": {"volume": -0.07}, "vCPU_hours": 0.31, "longest_run": "The learned potentials MACE-MPA-0, PET-MAD, PET-OMat and PET-OMATPES, relaxation in each (32 atoms): 1.9 min on 4 vCPUs (AMD EPYC)", "time_is_shared_with": ["PET-OMATPES", "PET-OMat", "MACE-MPA-0"]}, {"method": "PET-OMat (a learned potential that was trained on PBE), at its own relaxed structure and not DFT's", "program": "UPET 0.3.1; MACE 0.3.16; ASE 3.30", "calculation": "a look by learned potentials", "values": {"volume": 34.74}, "minus_measured": {"volume": 1.09}, "vCPU_hours": 0.31, "longest_run": "The learned potentials MACE-MPA-0, PET-MAD, PET-OMat and PET-OMATPES, relaxation in each (32 atoms): 1.9 min on 4 vCPUs (AMD EPYC)", "time_is_shared_with": ["PET-MAD", "PET-OMATPES", "MACE-MPA-0"]}, {"method": "PET-OMATPES (a learned potential that was trained on r²SCAN), at its own relaxed structure and not DFT's", "program": "UPET 0.3.1; MACE 0.3.16; ASE 3.30", "calculation": "a look by learned potentials", "values": {"volume": 33.98}, "minus_measured": {"volume": 0.33}, "vCPU_hours": 0.31, "longest_run": "The learned potentials MACE-MPA-0, PET-MAD, PET-OMat and PET-OMATPES, relaxation in each (32 atoms): 1.9 min on 4 vCPUs (AMD EPYC)", "time_is_shared_with": ["PET-MAD", "PET-OMat", "MACE-MPA-0"]}], "the local density approximation": [{"method": "LDA", "program": "our DFT code", "values": {"volume": 30.95, "a": 7.188}, "minus_measured": {"volume": -2.7, "a": -0.203}, "volume_above_measured_percent": -8.0, "vCPU_hours": 0.0078, "longest_run": "Our DFT code, LDA single point (3 atoms, 5×5×5 k-mesh, spin-polarised): 2 s on 4 vCPUs (Intel Xeon)"}], "GGAs": [{"method": "AM05", "program": "VASP 6.6.1", "values": {"volume": 33.87, "a": 7.407}, "minus_measured": {"volume": 0.22, "a": 0.016}, "volume_above_measured_percent": 0.7}, {"method": "BLYP", "program": "our DFT code", "values": {"volume": 36.11, "a": 7.567}, "minus_measured": {"volume": 2.46, "a": 0.176}, "volume_above_measured_percent": 7.3, "vCPU_hours": 0.0078, "longest_run": "Our DFT code, BLYP relaxation (3 atoms, 5×5×5 k-mesh, 5 steps): 2 s on 4 vCPUs (AMD EPYC)"}, {"method": "PBE", "program": "VASP 6.6.1", "values": {"volume": 34.57, "a": 7.458}, "minus_measured": {"volume": 0.92, "a": 0.067}, "volume_above_measured_percent": 2.7}, {"method": "PBE", "program": "our DFT code", "values": {"volume": 34.61, "a": 7.461}, "minus_measured": {"volume": 0.96, "a": 0.07}, "volume_above_measured_percent": 2.9, "vCPU_hours": 0.0089, "longest_run": "Our DFT code, PBE relaxation (3 atoms, 5×5×5 k-mesh, 4 steps): 4 s on 4 vCPUs (AMD EPYC)"}, {"method": "PBEsol", "program": "our DFT code", "values": {"volume": 32.9, "a": 7.336}, "minus_measured": {"volume": -0.75, "a": -0.055}, "volume_above_measured_percent": -2.2, "vCPU_hours": 0.0067, "longest_run": "Our DFT code, PBEsol relaxation (3 atoms, 5×5×5 k-mesh, 4 steps): 2 s on 4 vCPUs (AMD EPYC)"}, {"method": "PBEsol", "program": "VASP 6.6.1", "values": {"volume": 32.86, "a": 7.333}, "minus_measured": {"volume": -0.79, "a": -0.058}, "volume_above_measured_percent": -2.3}, {"method": "revPBE", "program": "our DFT code", "values": {"volume": 36.5, "a": 7.594}, "minus_measured": {"volume": 2.85, "a": 0.203}, "volume_above_measured_percent": 8.5, "vCPU_hours": 0.01, "longest_run": "Our DFT code, revPBE relaxation (3 atoms, 5×5×5 k-mesh, 5 steps): 2 s on 4 vCPUs (AMD EPYC)"}, {"method": "RPBE", "program": "our DFT code", "values": {"volume": 36.93, "a": 7.624}, "minus_measured": {"volume": 3.28, "a": 0.233}, "volume_above_measured_percent": 9.8, "vCPU_hours": 0.012, "longest_run": "Our DFT code, RPBE relaxation (3 atoms, 5×5×5 k-mesh, 5 steps): 4 s on 4 vCPUs (Intel Xeon)"}], "GGAs with dispersion forces": [{"method": "BEEF-vdW", "program": "VASP 6.6.1", "values": {"volume": 35.47, "a": 7.522}, "minus_measured": {"volume": 1.82, "a": 0.131}, "volume_above_measured_percent": 5.4}, {"method": "optB86b-vdW", "program": "VASP 6.6.1", "values": {"volume": 33.13, "a": 7.353}, "minus_measured": {"volume": -0.52, "a": -0.038}, "volume_above_measured_percent": -1.5}, {"method": "optB88-vdW", "program": "VASP 6.6.1", "values": {"volume": 33.16, "a": 7.355}, "minus_measured": {"volume": -0.49, "a": -0.036}, "volume_above_measured_percent": -1.5}, {"method": "PBE+D3", "program": "our DFT code", "values": {"volume": 32.87, "a": 7.334}, "minus_measured": {"volume": -0.78, "a": -0.057}, "volume_above_measured_percent": -2.3, "vCPU_hours": 0.012, "longest_run": "Our DFT code, PBE+D3 relaxation (3 atoms, 5×5×5 k-mesh, 4 steps): 5 s on 4 vCPUs (AMD EPYC)"}, {"method": "rev-vdW-DF2", "program": "VASP 6.6.1", "values": {"volume": 33.36, "a": 7.37}, "minus_measured": {"volume": -0.29, "a": -0.021}, "volume_above_measured_percent": -0.8}, {"method": "revPBE+D3", "program": "our DFT code", "values": {"volume": 33.23, "a": 7.361}, "minus_measured": {"volume": -0.42, "a": -0.03}, "volume_above_measured_percent": -1.2, "vCPU_hours": 0.0078, "longest_run": "Our DFT code, revPBE+D3 relaxation (3 atoms, 5×5×5 k-mesh, 4 steps): 2 s on 4 vCPUs (AMD EPYC)"}, {"method": "rVV10", "program": "VASP 6.6.1", "values": {"volume": 33.45, "a": 7.377}, "minus_measured": {"volume": -0.2, "a": -0.014}, "volume_above_measured_percent": -0.6}, {"method": "vdW-DF-cx", "program": "VASP 6.6.1", "values": {"volume": 33.42, "a": 7.374}, "minus_measured": {"volume": -0.23, "a": -0.017}, "volume_above_measured_percent": -0.7}, {"method": "vdW-DF2", "program": "VASP 6.6.1", "values": {"volume": 35.09, "a": 7.495}, "minus_measured": {"volume": 1.44, "a": 0.104}, "volume_above_measured_percent": 4.3}, {"method": "vdW-DF3-opt2", "program": "VASP 6.6.1", "values": {"volume": 32.93, "a": 7.339}, "minus_measured": {"volume": -0.72, "a": -0.052}, "volume_above_measured_percent": -2.1}], "meta-GGAs": [{"method": "LAK", "program": "VASP 6.6.1", "values": {"volume": 33.39, "a": 7.372}, "minus_measured": {"volume": -0.26, "a": -0.019}, "volume_above_measured_percent": -0.8}, {"method": "MS2", "program": "VASP 6.6.1", "values": {"volume": 33.55, "a": 7.384}, "minus_measured": {"volume": -0.1, "a": -0.007}, "volume_above_measured_percent": -0.3}, {"method": "revTPSS", "program": "VASP 6.6.1", "values": {"volume": 34.48, "a": 7.452}, "minus_measured": {"volume": 0.83, "a": 0.061}, "volume_above_measured_percent": 2.5}, {"method": "r²SCAN", "program": "our DFT code", "values": {"volume": 33.85, "a": 7.406}, "minus_measured": {"volume": 0.2, "a": 0.015}, "volume_above_measured_percent": 0.6, "vCPU_hours": 0.01, "longest_run": "Our DFT code, r²SCAN single point (3 atoms, 5×5×5 k-mesh, spin-polarised): 3 s on 4 vCPUs (AMD EPYC)"}, {"method": "r²SCAN", "program": "VASP 6.6.1", "values": {"volume": 33.78, "a": 7.401}, "minus_measured": {"volume": 0.13, "a": 0.01}, "volume_above_measured_percent": 0.4}, {"method": "r²SCAN", "program": "ABINIT 10.8.3", "values": {"volume": 33.97, "a": 7.415}, "minus_measured": {"volume": 0.32, "a": 0.024}, "volume_above_measured_percent": 1.0}, {"method": "r²SCAN+D3", "program": "our DFT code", "values": {"volume": 33.0, "a": 7.344}, "minus_measured": {"volume": -0.65, "a": -0.047}, "volume_above_measured_percent": -1.9, "vCPU_hours": 0.019, "longest_run": "Our DFT code, r²SCAN+D3 single point (3 atoms, 5×5×5 k-mesh, spin-polarised): 8 s on 4 vCPUs (AMD EPYC)"}, {"method": "r²SCAN+D4", "program": "our DFT code", "values": {"volume": 33.53, "a": 7.382}, "minus_measured": {"volume": -0.12, "a": -0.009}, "volume_above_measured_percent": -0.4, "vCPU_hours": 0.011, "longest_run": "Our DFT code, r²SCAN+D4 single point (3 atoms, 5×5×5 k-mesh, spin-polarised): 3 s on 4 vCPUs (AMD EPYC)"}, {"method": "r²SCAN+rVV10", "program": "our DFT code", "values": {"volume": 33.2, "a": 7.358}, "minus_measured": {"volume": -0.45, "a": -0.033}, "volume_above_measured_percent": -1.3, "vCPU_hours": 0.021, "longest_run": "Our DFT code, r²SCAN+rVV10 relaxation (3 atoms, 5×5×5 k-mesh, 4 steps): 7 s on 4 vCPUs (AMD EPYC)"}, {"method": "r²SCAN-L", "program": "VASP 6.6.1", "values": {"volume": 33.22, "a": 7.359}, "minus_measured": {"volume": -0.43, "a": -0.032}, "volume_above_measured_percent": -1.3}, {"method": "SCAN", "program": "VASP 6.6.1", "values": {"volume": 33.35, "a": 7.369}, "minus_measured": {"volume": -0.3, "a": -0.022}, "volume_above_measured_percent": -0.9}], "hybrid functionals": [{"method": "B3LYP", "program": "our DFT code", "values": {"volume": 35.11, "a": 7.497}, "minus_measured": {"volume": 1.46, "a": 0.106}, "volume_above_measured_percent": 4.4, "vCPU_hours": 0.16, "longest_run": "Our DFT code, B3LYP relaxation (3 atoms, 4×4×4 k-mesh, 4 steps): 24 s on 16 vCPUs (AMD EPYC)"}, {"method": "HSE06", "program": "our DFT code", "values": {"volume": 33.98, "a": 7.415}, "minus_measured": {"volume": 0.33, "a": 0.024}, "volume_above_measured_percent": 1.0, "vCPU_hours": 0.066, "longest_run": "Our DFT code, HSE06 relaxation (3 atoms, 4×4×4 k-mesh, 3 steps): 7 s on 16 vCPUs (AMD EPYC)"}, {"method": "HSE06", "program": "VASP 6.6.1", "values": {"volume": 34.0, "a": 7.417}, "minus_measured": {"volume": 0.35, "a": 0.026}, "volume_above_measured_percent": 1.0}, {"method": "HSE06+D3", "program": "our DFT code", "values": {"volume": 31.62, "a": 7.239}, "minus_measured": {"volume": -2.03, "a": -0.152}, "volume_above_measured_percent": -6.0, "vCPU_hours": 0.18, "longest_run": "Our DFT code, HSE06 single point with band energies (3 atoms, 5×5×5 k-mesh, bands at 1 k-point): 22 s on 16 vCPUs (AMD EPYC)"}, {"method": "HSEsol", "program": "our DFT code", "values": {"volume": 32.82, "a": 7.33}, "minus_measured": {"volume": -0.83, "a": -0.061}, "volume_above_measured_percent": -2.5, "vCPU_hours": 0.088, "longest_run": "Our DFT code, HSEsol relaxation (3 atoms, 4×4×4 k-mesh, 4 steps): 9 s on 16 vCPUs (AMD EPYC)"}, {"method": "PBE0", "program": "our DFT code", "values": {"volume": 33.85, "a": 7.406}, "minus_measured": {"volume": 0.2, "a": 0.015}, "volume_above_measured_percent": 0.6, "vCPU_hours": 0.087, "longest_run": "Our DFT code, PBE0 relaxation (3 atoms, 4×4×4 k-mesh, 2 steps): 11 s on 16 vCPUs (AMD EPYC)"}, {"method": "r²SCAN0", "program": "our DFT code", "values": {"volume": 33.72, "a": 7.396}, "minus_measured": {"volume": 0.07, "a": 0.005}, "volume_above_measured_percent": 0.2, "vCPU_hours": 0.07, "longest_run": "Our DFT code, r²SCAN0 relaxation (3 atoms, 4×4×4 k-mesh, 3 steps): 8 s on 16 vCPUs (AMD EPYC)"}, {"method": "r²SCANh", "program": "our DFT code", "values": {"volume": 33.85, "a": 7.406}, "minus_measured": {"volume": 0.2, "a": 0.015}, "volume_above_measured_percent": 0.6, "vCPU_hours": 0.078, "longest_run": "Our DFT code, r²SCANh relaxation (3 atoms, 4×4×4 k-mesh, 2 steps): 8 s on 16 vCPUs (AMD EPYC)"}]}, "without_a_value": [{"methods": ["OFR2 in VASP"], "why": "Our set-up doesn't run it."}]}